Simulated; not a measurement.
{"formula": "WC", "space_group": "P-6m2", "property": "cell", "units": {"volume": "Å³ per atom", "a": "Å", "c": "Å"}, "notes": ["The measured volume is a single paper's, mostly at room temperature, and other papers' can differ from it by 1 or 2%.", "A calculated cell leaves out zero-point and thermal expansion, unless its method names them.", "The starting structure is a measured one from the Crystallography Open Database, with 2 atoms in the primitive cell.", "A method without structure_from relaxed the crystal itself. Its time sums all of its runs on this crystal, with any search of magnetic orders. A method with structure_from starts from that ground state, whose runs its time leaves out, and so does one with relaxed_again_from, which then relaxes the crystal by its own method. Runs on elements and free atoms, which many crystals share, are mostly left out too. Machines differ, so like runs' times can differ severalfold. K-points are counted before symmetry."], "measured": [{"quantity": "volume", "value": 10.38, "conditions": "at 300 K", "source": "Litasov et al., Journal of Applied Physics, 2010; COD 1501516"}, {"quantity": "a", "value": 2.906, "conditions": "at 300 K", "source": "Litasov et al., Journal of Applied Physics, 2010; COD 1501516"}, {"quantity": "c", "value": 2.838, "conditions": "at 300 K", "source": "Litasov et al., Journal of Applied Physics, 2010; COD 1501516"}], "calculated": {"learned potentials": [{"method": "MACE-MPA-0 (a learned potential that was trained on PBE), at its own relaxed structure and not DFT's", "program": "UPET 0.3.1; MACE 0.3.16; ASE 3.30", "calculation": "a look by learned potentials", "values": {"volume": 10.23}, "minus_measured": {"volume": -0.15}, "vCPU_hours": 0.27, "longest_run": "The learned potentials MACE-MPA-0, PET-MAD, PET-OMat and PET-OMATPES, relaxation in each (26 atoms): 38 s on 4 vCPUs (AMD EPYC)", "time_is_shared_with": ["PET-MAD", "PET-OMATPES", "PET-OMat"]}, {"method": "PET-MAD (a learned potential that was trained on r²SCAN), at its own relaxed structure and not DFT's", "program": "UPET 0.3.1; MACE 0.3.16; ASE 3.30", "calculation": "a look by learned potentials", "values": {"volume": 10.53}, "minus_measured": {"volume": 0.15}, "vCPU_hours": 0.27, "longest_run": "The learned potentials MACE-MPA-0, PET-MAD, PET-OMat and PET-OMATPES, relaxation in each (26 atoms): 38 s on 4 vCPUs (AMD EPYC)", "time_is_shared_with": ["PET-OMATPES", "PET-OMat", "MACE-MPA-0"]}, {"method": "PET-OMat (a learned potential that was trained on PBE), at its own relaxed structure and not DFT's", "program": "UPET 0.3.1; MACE 0.3.16; ASE 3.30", "calculation": "a look by learned potentials", "values": {"volume": 10.58}, "minus_measured": {"volume": 0.2}, "vCPU_hours": 0.27, "longest_run": "The learned potentials MACE-MPA-0, PET-MAD, PET-OMat and PET-OMATPES, relaxation in each (26 atoms): 38 s on 4 vCPUs (AMD EPYC)", "time_is_shared_with": ["PET-MAD", "PET-OMATPES", "MACE-MPA-0"]}, {"method": "PET-OMATPES (a learned potential that was trained on r²SCAN), at its own relaxed structure and not DFT's", "program": "UPET 0.3.1; MACE 0.3.16; ASE 3.30", "calculation": "a look by learned potentials", "values": {"volume": 10.46}, "minus_measured": {"volume": 0.08}, "vCPU_hours": 0.27, "longest_run": "The learned potentials MACE-MPA-0, PET-MAD, PET-OMat and PET-OMATPES, relaxation in each (26 atoms): 38 s on 4 vCPUs (AMD EPYC)", "time_is_shared_with": ["PET-MAD", "PET-OMat", "MACE-MPA-0"]}], "the local density approximation": [{"method": "LDA", "program": "our DFT code", "values": {"volume": 10.13, "a": 2.884, "c": 2.812}, "minus_measured": {"volume": -0.25, "a": -0.022, "c": -0.026}, "volume_above_measured_percent": -2.4, "vCPU_hours": 0.12, "longest_run": "Our DFT code, LDA relaxation (2 atoms, 12,696 k-points, 4 steps): 54 s on 4 vCPUs (Intel Xeon)"}], "GGAs": [{"method": "AM05", "program": "VASP 6.6.1", "values": {"volume": 10.23, "a": 2.893, "c": 2.823}, "minus_measured": {"volume": -0.15, "a": -0.013, "c": -0.015}, "volume_above_measured_percent": -1.4}, {"method": "BLYP", "program": "our DFT code", "values": {"volume": 10.89, "a": 2.959, "c": 2.872}, "minus_measured": {"volume": 0.51, "a": 0.053, "c": 0.034}, "volume_above_measured_percent": 4.9, "vCPU_hours": 0.098, "longest_run": "Our DFT code, BLYP relaxation (2 atoms, 5,202 k-points, 6 steps): 46 s on 4 vCPUs (Intel Xeon)"}, {"method": "PBE", "program": "VASP 6.6.1", "values": {"volume": 10.53, "a": 2.922, "c": 2.847}, "minus_measured": {"volume": 0.15, "a": 0.016, "c": 0.009}, "volume_above_measured_percent": 1.4}, {"method": "PBE", "program": "our DFT code", "values": {"volume": 10.52, "a": 2.922, "c": 2.847}, "minus_measured": {"volume": 0.14, "a": 0.016, "c": 0.009}, "volume_above_measured_percent": 1.4, "vCPU_hours": 0.09, "longest_run": "Our DFT code, PBE relaxation (2 atoms, 5,202 k-points, 5 steps): 37 s on 4 vCPUs (Intel Xeon)"}, {"method": "PBEsol", "program": "our DFT code", "values": {"volume": 10.29, "a": 2.899, "c": 2.827}, "minus_measured": {"volume": -0.09, "a": -0.007, "c": -0.011}, "volume_above_measured_percent": -0.9, "vCPU_hours": 0.1, "longest_run": "Our DFT code, PBEsol relaxation (2 atoms, 5,202 k-points, 6 steps): 36 s on 4 vCPUs (Intel Xeon)"}, {"method": "PBEsol", "program": "VASP 6.6.1", "values": {"volume": 10.29, "a": 2.899, "c": 2.828}, "minus_measured": {"volume": -0.09, "a": -0.007, "c": -0.01}, "volume_above_measured_percent": -0.8}, {"method": "revPBE", "program": "our DFT code", "values": {"volume": 10.61, "a": 2.93, "c": 2.854}, "minus_measured": {"volume": 0.23, "a": 0.024, "c": 0.016}, "volume_above_measured_percent": 2.3, "vCPU_hours": 0.15, "longest_run": "Our DFT code, revPBE relaxation (2 atoms, 23×23×23 k-mesh, 4 steps): 55 s on 4 vCPUs (Intel Xeon)"}, {"method": "RPBE", "program": "our DFT code", "values": {"volume": 10.64, "a": 2.933, "c": 2.857}, "minus_measured": {"volume": 0.26, "a": 0.027, "c": 0.019}, "volume_above_measured_percent": 2.6, "vCPU_hours": 0.11, "longest_run": "Our DFT code, RPBE relaxation (2 atoms, 23×23×23 k-mesh, 4 steps): 43 s on 4 vCPUs (Intel Xeon)"}], "GGAs with dispersion forces": [{"method": "BEEF-vdW", "program": "VASP 6.6.1", "values": {"volume": 10.53, "a": 2.921, "c": 2.849}, "minus_measured": {"volume": 0.15, "a": 0.015, "c": 0.011}, "volume_above_measured_percent": 1.4}, {"method": "optB86b-vdW", "program": "VASP 6.6.1", "values": {"volume": 10.44, "a": 2.912, "c": 2.842}, "minus_measured": {"volume": 0.06, "a": 0.006, "c": 0.004}, "volume_above_measured_percent": 0.6}, {"method": "optB88-vdW", "program": "VASP 6.6.1", "values": {"volume": 10.56, "a": 2.925, "c": 2.851}, "minus_measured": {"volume": 0.18, "a": 0.019, "c": 0.013}, "volume_above_measured_percent": 1.8}, {"method": "PBE+D3", "program": "our DFT code", "values": {"volume": 10.33, "a": 2.902, "c": 2.832}, "minus_measured": {"volume": -0.05, "a": -0.004, "c": -0.006}, "volume_above_measured_percent": -0.5, "vCPU_hours": 0.18, "longest_run": "Our DFT code, PBE+D3 relaxation (2 atoms, 23×23×23 k-mesh, 4 steps): 71 s on 4 vCPUs (Intel Xeon)"}, {"method": "rev-vdW-DF2", "program": "VASP 6.6.1", "values": {"volume": 10.44, "a": 2.913, "c": 2.842}, "minus_measured": {"volume": 0.06, "a": 0.007, "c": 0.004}, "volume_above_measured_percent": 0.6}, {"method": "revPBE+D3", "program": "our DFT code", "values": {"volume": 10.24, "a": 2.893, "c": 2.827}, "minus_measured": {"volume": -0.14, "a": -0.013, "c": -0.011}, "volume_above_measured_percent": -1.3, "vCPU_hours": 0.14, "longest_run": "Our DFT code, revPBE+D3 relaxation (2 atoms, 23×23×23 k-mesh, 4 steps): 50 s on 4 vCPUs (Intel Xeon)"}, {"method": "rVV10", "program": "VASP 6.6.1", "values": {"volume": 10.76, "a": 2.943, "c": 2.868}, "minus_measured": {"volume": 0.38, "a": 0.037, "c": 0.03}, "volume_above_measured_percent": 3.6}, {"method": "vdW-DF-cx", "program": "VASP 6.6.1", "values": {"volume": 10.36, "a": 2.904, "c": 2.836}, "minus_measured": {"volume": -0.02, "a": -0.002, "c": -0.002}, "volume_above_measured_percent": -0.2}, {"method": "vdW-DF2", "program": "VASP 6.6.1", "values": {"volume": 11.11, "a": 2.978, "c": 2.894}, "minus_measured": {"volume": 0.73, "a": 0.072, "c": 0.056}, "volume_above_measured_percent": 7.1}, {"method": "vdW-DF3-opt2", "program": "VASP 6.6.1", "values": {"volume": 10.42, "a": 2.911, "c": 2.84}, "minus_measured": {"volume": 0.04, "a": 0.005, "c": 0.002}, "volume_above_measured_percent": 0.4}], "meta-GGAs": [{"method": "LAK", "program": "VASP 6.6.1", "values": {"volume": 10.57, "a": 2.926, "c": 2.851}, "minus_measured": {"volume": 0.19, "a": 0.02, "c": 0.013}, "volume_above_measured_percent": 1.8}, {"method": "MS2", "program": "VASP 6.6.1", "values": {"volume": 10.3, "a": 2.9, "c": 2.83}, "minus_measured": {"volume": -0.08, "a": -0.006, "c": -0.008}, "volume_above_measured_percent": -0.7}, {"method": "OFR2", "program": "VASP 6.6.1", "values": {"volume": 10.4, "a": 2.909, "c": 2.838}, "minus_measured": {"volume": 0.02, "a": 0.003, "c": 0.0}, "volume_above_measured_percent": 0.2}, {"method": "revTPSS", "program": "VASP 6.6.1", "values": {"volume": 10.32, "a": 2.899, "c": 2.836}, "minus_measured": {"volume": -0.06, "a": -0.007, "c": -0.002}, "volume_above_measured_percent": -0.5}, {"method": "r²SCAN", "program": "our DFT code", "values": {"volume": 10.42, "a": 2.912, "c": 2.836}, "minus_measured": {"volume": 0.04, "a": 0.006, "c": -0.002}, "volume_above_measured_percent": 0.4, "vCPU_hours": 0.086, "longest_run": "Our DFT code, r²SCAN relaxation (2 atoms, 5,202 k-points, 6 steps): 23 s on 4 vCPUs (Intel Xeon)"}, {"method": "r²SCAN", "program": "VASP 6.6.1", "values": {"volume": 10.41, "a": 2.912, "c": 2.836}, "minus_measured": {"volume": 0.03, "a": 0.006, "c": -0.002}, "volume_above_measured_percent": 0.3}, {"method": "r²SCAN", "program": "ABINIT 10.8.3", "values": {"volume": 10.45, "a": 2.915, "c": 2.838}, "minus_measured": {"volume": 0.07, "a": 0.009, "c": 0.0}, "volume_above_measured_percent": 0.6}, {"method": "r²SCAN+D3", "program": "our DFT code", "values": {"volume": 10.33, "a": 2.904, "c": 2.829}, "minus_measured": {"volume": -0.05, "a": -0.002, "c": -0.009}, "volume_above_measured_percent": -0.5, "vCPU_hours": 0.17, "longest_run": "Our DFT code, r²SCAN+D3 relaxation (2 atoms, 5,202 k-points, 8 steps): 75 s on 4 vCPUs (Intel Xeon)"}, {"method": "r²SCAN+D4", "program": "our DFT code", "values": {"volume": 10.36, "a": 2.907, "c": 2.831}, "minus_measured": {"volume": -0.02, "a": 0.001, "c": -0.007}, "volume_above_measured_percent": -0.2, "vCPU_hours": 0.24, "longest_run": "Our DFT code, r²SCAN+D4 relaxation (2 atoms, 23×23×23 k-mesh, 4 steps): 84 s on 4 vCPUs (Intel Xeon)"}, {"method": "r²SCAN+rVV10", "program": "our DFT code", "values": {"volume": 10.36, "a": 2.907, "c": 2.833}, "minus_measured": {"volume": -0.02, "a": 0.001, "c": -0.005}, "volume_above_measured_percent": -0.1, "vCPU_hours": 0.2, "longest_run": "Our DFT code, r²SCAN+rVV10 relaxation (2 atoms, 23×23×23 k-mesh, 4 steps): 81 s on 4 vCPUs (Intel Xeon)"}, {"method": "r²SCAN-L", "program": "VASP 6.6.1", "values": {"volume": 10.53, "a": 2.922, "c": 2.847}, "minus_measured": {"volume": 0.15, "a": 0.016, "c": 0.009}, "volume_above_measured_percent": 1.5}, {"method": "SCAN", "program": "VASP 6.6.1", "values": {"volume": 10.27, "a": 2.898, "c": 2.826}, "minus_measured": {"volume": -0.11, "a": -0.008, "c": -0.012}, "volume_above_measured_percent": -1.0}], "hybrid functionals": [{"method": "B3LYP", "program": "our DFT code", "values": {"volume": 10.6, "a": 2.931, "c": 2.85}, "minus_measured": {"volume": 0.22, "a": 0.025, "c": 0.012}, "volume_above_measured_percent": 2.1, "vCPU_hours": 3.8, "longest_run": "Our DFT code, B3LYP relaxation (2 atoms, 14×14×14 k-mesh, 5 steps): 7.1 min on 16 vCPUs (Intel Xeon)"}, {"method": "HSE06", "program": "our DFT code", "values": {"volume": 10.28, "a": 2.899, "c": 2.827}, "minus_measured": {"volume": -0.1, "a": -0.007, "c": -0.011}, "volume_above_measured_percent": -0.9, "vCPU_hours": 1.9, "longest_run": "Our DFT code, HSE06 relaxation (2 atoms, 14×14×14 k-mesh, 5 steps): 3.0 min on 16 vCPUs (Intel Xeon)"}, {"method": "HSE06", "program": "VASP 6.6.1", "values": {"volume": 10.26, "a": 2.896, "c": 2.825}, "minus_measured": {"volume": -0.12, "a": -0.01, "c": -0.013}, "volume_above_measured_percent": -1.2}, {"method": "HSE06+D3", "program": "our DFT code", "values": {"volume": 10.05, "a": 2.874, "c": 2.808}, "minus_measured": {"volume": -0.33, "a": -0.032, "c": -0.03}, "volume_above_measured_percent": -3.2, "vCPU_hours": 2.3, "longest_run": "Our DFT code, HSE06+D3 relaxation (2 atoms, 14×14×14 k-mesh, 5 steps): 3.4 min on 16 vCPUs (Intel Xeon)"}, {"method": "HSEsol", "program": "our DFT code", "values": {"volume": 10.15, "a": 2.885, "c": 2.815}, "minus_measured": {"volume": -0.23, "a": -0.021, "c": -0.023}, "volume_above_measured_percent": -2.2, "vCPU_hours": 3.0, "longest_run": "Our DFT code, HSEsol single point (2 atoms, 14×14×14 k-mesh): 3.4 min on 16 vCPUs (Intel Xeon)"}, {"method": "PBE0", "program": "our DFT code", "values": {"volume": 10.29, "a": 2.899, "c": 2.828}, "minus_measured": {"volume": -0.09, "a": -0.007, "c": -0.01}, "volume_above_measured_percent": -0.9, "vCPU_hours": 4.9, "longest_run": "Our DFT code, PBE0 relaxation (2 atoms, 14×14×14 k-mesh, 5 steps): 8.6 min on 16 vCPUs (Intel Xeon)"}, {"method": "r²SCAN0", "program": "our DFT code", "values": {"volume": 10.24, "a": 2.894, "c": 2.822}, "minus_measured": {"volume": -0.14, "a": -0.012, "c": -0.016}, "volume_above_measured_percent": -1.4, "vCPU_hours": 8.8, "longest_run": "Our DFT code, r²SCAN0 relaxation (2 atoms, 14×14×14 k-mesh, 5 steps): 12 min on 16 vCPUs (Intel Xeon)"}, {"method": "r²SCANh", "program": "our DFT code", "values": {"volume": 10.34, "a": 2.905, "c": 2.83}, "minus_measured": {"volume": -0.04, "a": -0.001, "c": -0.008}, "volume_above_measured_percent": -0.4, "vCPU_hours": 1.8, "longest_run": "Our DFT code, r²SCANh relaxation (2 atoms, 14×14×14 k-mesh, 5 steps): 2.3 min on 16 vCPUs (Intel Xeon)"}]}, "without_a_value": [{"methods": ["PBE+U in our DFT code"], "why": "Our set-up doesn't run it: PBE+U's Hubbard U and elements' energies were fitted to oxides, and don't hold in an alloy."}]}